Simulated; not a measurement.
{"formula": "GaP", "space_group": "F-43m", "property": "optical phonons", "units": {"highest phonon at Γ without LO–TO splitting": "cm⁻¹"}, "notes": ["A measured frequency includes anharmonicity, which a harmonic one leaves out, and a mode that the measurement doesn't see can lie higher.", "The starting structure is a measured one from the Crystallography Open Database, with 2 atoms in the primitive cell.", "A method without structure_from relaxed the crystal itself. Its time sums all of its runs on this crystal, with any search of magnetic orders. A method with structure_from starts from that ground state, whose runs its time leaves out, and so does one with relaxed_again_from, which then relaxes the crystal by its own method. Runs on elements and free atoms, which many crystals share, are mostly left out too. Machines differ, so like runs' times can differ severalfold. K-points are counted before symmetry."], "measured": [{"quantity": "highest zone-centre phonon that isn't an LO mode", "value": 367, "conditions": "at 300 K, by Raman scattering", "source": "quoted by Samarasingha and Zollner, arXiv:2105.06662, 2021"}], "calculated": {"learned potentials": [{"method": "PET-MAD, harmonic, on a structure that the potential relaxed and DFT didn't", "program": "the learned potential PET-MAD", "relaxed_again_from": "r²SCAN", "calculation": "harmonic phonons in a learned potential", "values": {"highest phonon at Γ without LO–TO splitting": 349}, "minus_measured": {"highest phonon at Γ without LO–TO splitting": -18}, "vCPU_hours": 0.024, "longest_run": "phonopy, phonon dispersion from given force constants (2 atoms): 2 s on 4 vCPUs (AMD EPYC)"}, {"method": "PET-OMAD, harmonic, on a structure that the potential relaxed and DFT didn't", "program": "the learned potential PET-OMAD", "relaxed_again_from": "r²SCAN", "calculation": "harmonic phonons in a learned potential", "values": {"highest phonon at Γ without LO–TO splitting": 347}, "minus_measured": {"highest phonon at Γ without LO–TO splitting": -20}, "vCPU_hours": 0.021, "longest_run": "phonopy, phonon spectrum and thermal properties from given force constants (2 atoms): 2 s on 4 vCPUs (AMD EPYC)"}, {"method": "PET-OMat, harmonic, on a structure that the potential relaxed and DFT didn't", "program": "the learned potential PET-OMat", "relaxed_again_from": "r²SCAN", "calculation": "harmonic phonons in a learned potential", "values": {"highest phonon at Γ without LO–TO splitting": 346}, "minus_measured": {"highest phonon at Γ without LO–TO splitting": -21}, "vCPU_hours": 0.026, "longest_run": "phonopy, phonon spectrum and thermal properties from given force constants (2 atoms): 2 s on 4 vCPUs (AMD EPYC)"}], "the local density approximation": [{"method": "LDA", "program": "our DFT code", "structure_from": "LDA", "calculation": "lattice dynamics at Γ", "values": {"highest phonon at Γ without LO–TO splitting": 365}, "minus_measured": {"highest phonon at Γ without LO–TO splitting": -2}, "vCPU_hours": 0.0033, "longest_run": "Our DFT code, LDA DFPT Γ-point phonons with their ground state (2 atoms, 7×7×7 k-mesh): 3 s on 4 vCPUs (Intel Xeon)"}], "GGAs": [{"method": "AM05", "program": "VASP 6.6.1", "structure_from": "AM05", "calculation": "lattice dynamics at Γ", "values": {"highest phonon at Γ without LO–TO splitting": 355}, "minus_measured": {"highest phonon at Γ without LO–TO splitting": -12}}, {"method": "BLYP", "program": "our DFT code", "structure_from": "BLYP", "calculation": "lattice dynamics at Γ", "values": {"highest phonon at Γ without LO–TO splitting": 327}, "minus_measured": {"highest phonon at Γ without LO–TO splitting": -40}, "vCPU_hours": 0.0033, "longest_run": "Our DFT code, BLYP DFPT Γ-point phonons with their ground state (2 atoms, 8×8×8 k-mesh): 3 s on 4 vCPUs (Intel Xeon)"}, {"method": "PBE", "program": "our DFT code", "structure_from": "PBE", "calculation": "lattice dynamics at Γ", "values": {"highest phonon at Γ without LO–TO splitting": 345}, "minus_measured": {"highest phonon at Γ without LO–TO splitting": -22}, "vCPU_hours": 0.014, "longest_run": "Our DFT code, PBE DFPT Γ-point phonons with their ground state (2 atoms, 7×7×7 k-mesh): 13 s on 4 vCPUs (Intel Xeon)"}, {"method": "PBEsol", "program": "our DFT code", "structure_from": "PBEsol", "calculation": "lattice dynamics at Γ", "values": {"highest phonon at Γ without LO–TO splitting": 357}, "minus_measured": {"highest phonon at Γ without LO–TO splitting": -10}, "vCPU_hours": 0.0022, "longest_run": "Our DFT code, PBEsol DFPT Γ-point phonons with their ground state (2 atoms, 7×7×7 k-mesh): 2 s on 4 vCPUs (Intel Xeon)"}, {"method": "PBEsol, harmonic, on the crystal relaxed again in that", "program": "our DFT code", "relaxed_again_from": "r²SCAN", "calculation": "harmonic phonons", "values": {"highest phonon at Γ without LO–TO splitting": 357}, "minus_measured": {"highest phonon at Γ without LO–TO splitting": -10}, "vCPU_hours": 0.96, "longest_run": "Our DFT code, PBEsol single point (16 atoms, 64 k-points): 43 s on 4 vCPUs (Intel Xeon)"}, {"method": "revPBE", "program": "our DFT code", "structure_from": "revPBE", "calculation": "lattice dynamics at Γ", "values": {"highest phonon at Γ without LO–TO splitting": 339}, "minus_measured": {"highest phonon at Γ without LO–TO splitting": -28}, "vCPU_hours": 0.0022, "longest_run": "Our DFT code, revPBE DFPT Γ-point phonons with their ground state (2 atoms, 7×7×7 k-mesh): 2 s on 4 vCPUs (Intel Xeon)"}, {"method": "RPBE", "program": "our DFT code", "structure_from": "RPBE", "calculation": "lattice dynamics at Γ", "values": {"highest phonon at Γ without LO–TO splitting": 336}, "minus_measured": {"highest phonon at Γ without LO–TO splitting": -31}, "vCPU_hours": 0.0033, "longest_run": "Our DFT code, RPBE DFPT Γ-point phonons with their ground state (2 atoms, 8×8×8 k-mesh): 3 s on 4 vCPUs (Intel Xeon)"}], "GGAs with dispersion forces": [{"method": "BEEF-vdW", "program": "VASP 6.6.1", "structure_from": "BEEF-vdW", "calculation": "lattice dynamics at Γ", "values": {"highest phonon at Γ without LO–TO splitting": 342}, "minus_measured": {"highest phonon at Γ without LO–TO splitting": -25}}, {"method": "optB86b-vdW", "program": "VASP 6.6.1", "structure_from": "optB86b-vdW", "calculation": "lattice dynamics at Γ", "values": {"highest phonon at Γ without LO–TO splitting": 350}, "minus_measured": {"highest phonon at Γ without LO–TO splitting": -17}}, {"method": "optB88-vdW", "program": "VASP 6.6.1", "structure_from": "optB88-vdW", "calculation": "lattice dynamics at Γ", "values": {"highest phonon at Γ without LO–TO splitting": 345}, "minus_measured": {"highest phonon at Γ without LO–TO splitting": -22}}, {"method": "PBE+D3", "program": "our DFT code", "structure_from": "PBE+D3", "calculation": "lattice dynamics at Γ", "values": {"highest phonon at Γ without LO–TO splitting": 359}, "minus_measured": {"highest phonon at Γ without LO–TO splitting": -8}, "vCPU_hours": 0.0033, "longest_run": "Our DFT code, PBE+D3 DFPT Γ-point phonons with their ground state (2 atoms, 7×7×7 k-mesh): 3 s on 4 vCPUs (Intel Xeon)"}, {"method": "rev-vdW-DF2", "program": "VASP 6.6.1", "structure_from": "rev-vdW-DF2", "calculation": "lattice dynamics at Γ", "values": {"highest phonon at Γ without LO–TO splitting": 349}, "minus_measured": {"highest phonon at Γ without LO–TO splitting": -18}}, {"method": "revPBE+D3", "program": "our DFT code", "structure_from": "revPBE+D3", "calculation": "lattice dynamics at Γ", "values": {"highest phonon at Γ without LO–TO splitting": 367}, "minus_measured": {"highest phonon at Γ without LO–TO splitting": 0}, "vCPU_hours": 0.0033, "longest_run": "Our DFT code, revPBE+D3 DFPT Γ-point phonons with their ground state (2 atoms, 7×7×7 k-mesh): 3 s on 4 vCPUs (Intel Xeon)"}, {"method": "rVV10", "program": "VASP 6.6.1", "structure_from": "rVV10", "calculation": "lattice dynamics at Γ", "values": {"highest phonon at Γ without LO–TO splitting": 341}, "minus_measured": {"highest phonon at Γ without LO–TO splitting": -26}}, {"method": "vdW-DF-cx", "program": "VASP 6.6.1", "structure_from": "vdW-DF-cx", "calculation": "lattice dynamics at Γ", "values": {"highest phonon at Γ without LO–TO splitting": 354}, "minus_measured": {"highest phonon at Γ without LO–TO splitting": -13}}, {"method": "vdW-DF2", "program": "VASP 6.6.1", "structure_from": "vdW-DF2", "calculation": "lattice dynamics at Γ", "values": {"highest phonon at Γ without LO–TO splitting": 320}, "minus_measured": {"highest phonon at Γ without LO–TO splitting": -47}}, {"method": "vdW-DF3-opt2", "program": "VASP 6.6.1", "structure_from": "vdW-DF3-opt2", "calculation": "lattice dynamics at Γ", "values": {"highest phonon at Γ without LO–TO splitting": 350}, "minus_measured": {"highest phonon at Γ without LO–TO splitting": -17}}], "meta-GGAs": [{"method": "LAK", "program": "VASP 6.6.1", "structure_from": "LAK", "calculation": "lattice dynamics at Γ", "values": {"highest phonon at Γ without LO–TO splitting": 351}, "minus_measured": {"highest phonon at Γ without LO–TO splitting": -16}}, {"method": "MS2", "program": "VASP 6.6.1", "structure_from": "MS2", "calculation": "lattice dynamics at Γ", "values": {"highest phonon at Γ without LO–TO splitting": 366}, "minus_measured": {"highest phonon at Γ without LO–TO splitting": -1}}, {"method": "OFR2", "program": "VASP 6.6.1", "structure_from": "OFR2", "calculation": "lattice dynamics at Γ", "values": {"highest phonon at Γ without LO–TO splitting": 358}, "minus_measured": {"highest phonon at Γ without LO–TO splitting": -9}}, {"method": "revTPSS", "program": "VASP 6.6.1", "structure_from": "revTPSS", "calculation": "lattice dynamics at Γ", "values": {"highest phonon at Γ without LO–TO splitting": 348}, "minus_measured": {"highest phonon at Γ without LO–TO splitting": -19}}, {"method": "r²SCAN", "program": "our DFT code", "structure_from": "r²SCAN", "calculation": "lattice dynamics at Γ", "values": {"highest phonon at Γ without LO–TO splitting": 360}, "minus_measured": {"highest phonon at Γ without LO–TO splitting": -7}, "vCPU_hours": 0.0067, "longest_run": "Our DFT code, r²SCAN DFPT Γ-point phonons with their ground state (2 atoms, 7×7×7 k-mesh): 6 s on 4 vCPUs (Intel Xeon)"}, {"method": "r²SCAN+D3", "program": "our DFT code", "structure_from": "r²SCAN+D3", "calculation": "lattice dynamics at Γ", "values": {"highest phonon at Γ without LO–TO splitting": 366}, "minus_measured": {"highest phonon at Γ without LO–TO splitting": -1}, "vCPU_hours": 0.0078, "longest_run": "Our DFT code, r²SCAN+D3 DFPT Γ-point phonons with their ground state (2 atoms, 7×7×7 k-mesh): 7 s on 4 vCPUs (Intel Xeon)"}, {"method": "r²SCAN+D4", "program": "our DFT code", "structure_from": "r²SCAN+D4", "calculation": "lattice dynamics at Γ", "values": {"highest phonon at Γ without LO–TO splitting": 365}, "minus_measured": {"highest phonon at Γ without LO–TO splitting": -2}, "vCPU_hours": 0.0044, "longest_run": "Our DFT code, r²SCAN+D4 finite-difference Γ-point phonons with their ground state (2 atoms, 7×7×7 k-mesh): 4 s on 4 vCPUs (Intel Xeon)"}, {"method": "r²SCAN+rVV10", "program": "our DFT code", "structure_from": "r²SCAN+rVV10", "calculation": "lattice dynamics at Γ", "values": {"highest phonon at Γ without LO–TO splitting": 363}, "minus_measured": {"highest phonon at Γ without LO–TO splitting": -4}, "vCPU_hours": 0.012, "longest_run": "Our DFT code, r²SCAN+rVV10 finite-difference Γ-point phonons with their ground state (2 atoms, 7×7×7 k-mesh): 11 s on 4 vCPUs (Intel Xeon)"}, {"method": "r²SCAN, harmonic", "program": "our DFT code", "structure_from": "r²SCAN", "calculation": "harmonic phonons", "values": {"highest phonon at Γ without LO–TO splitting": 360}, "minus_measured": {"highest phonon at Γ without LO–TO splitting": -7}, "vCPU_hours": 3.6, "longest_run": "Our DFT code, r²SCAN single point (16 atoms, 64 k-points): 43 s on 16 vCPUs (Intel Xeon)"}, {"method": "r²SCAN-L", "program": "VASP 6.6.1", "structure_from": "r²SCAN-L", "calculation": "lattice dynamics at Γ", "values": {"highest phonon at Γ without LO–TO splitting": 354}, "minus_measured": {"highest phonon at Γ without LO–TO splitting": -13}}, {"method": "SCAN", "program": "VASP 6.6.1", "structure_from": "SCAN", "calculation": "lattice dynamics at Γ", "values": {"highest phonon at Γ without LO–TO splitting": 360}, "minus_measured": {"highest phonon at Γ without LO–TO splitting": -7}}], "hybrid functionals": [{"method": "B3LYP", "program": "our DFT code", "structure_from": "B3LYP", "calculation": "lattice dynamics at Γ", "values": {"highest phonon at Γ without LO–TO splitting": 349}, "minus_measured": {"highest phonon at Γ without LO–TO splitting": -18}, "vCPU_hours": 0.12, "longest_run": "Our DFT code, B3LYP DFPT Γ-point phonons with their ground state (2 atoms, 7×7×7 k-mesh): 27 s on 16 vCPUs (Intel Xeon)"}, {"method": "HSE06", "program": "our DFT code", "structure_from": "HSE06", "calculation": "lattice dynamics at Γ", "values": {"highest phonon at Γ without LO–TO splitting": 362}, "minus_measured": {"highest phonon at Γ without LO–TO splitting": -5}, "vCPU_hours": 0.12, "longest_run": "Our DFT code, HSE06 DFPT Γ-point phonons with their ground state (2 atoms, 7×7×7 k-mesh): 28 s on 16 vCPUs (Intel Xeon)"}, {"method": "HSE06+D3", "program": "our DFT code", "structure_from": "HSE06+D3", "calculation": "lattice dynamics at Γ", "values": {"highest phonon at Γ without LO–TO splitting": 378}, "minus_measured": {"highest phonon at Γ without LO–TO splitting": 11}, "vCPU_hours": 0.17, "longest_run": "Our DFT code, HSE06+D3 DFPT Γ-point phonons with their ground state (2 atoms, 7×7×7 k-mesh): 38 s on 16 vCPUs (Intel Xeon)"}, {"method": "HSEsol", "program": "our DFT code", "structure_from": "HSEsol", "calculation": "lattice dynamics at Γ", "values": {"highest phonon at Γ without LO–TO splitting": 371}, "minus_measured": {"highest phonon at Γ without LO–TO splitting": 4}, "vCPU_hours": 0.12, "longest_run": "Our DFT code, HSEsol DFPT Γ-point phonons with their ground state (2 atoms, 7×7×7 k-mesh): 27 s on 16 vCPUs (Intel Xeon)"}, {"method": "PBE0", "program": "our DFT code", "structure_from": "PBE0", "calculation": "lattice dynamics at Γ", "values": {"highest phonon at Γ without LO–TO splitting": 364}, "minus_measured": {"highest phonon at Γ without LO–TO splitting": -3}, "vCPU_hours": 0.13, "longest_run": "Our DFT code, PBE0 DFPT Γ-point phonons with their ground state (2 atoms, 7×7×7 k-mesh): 29 s on 16 vCPUs (Intel Xeon)"}, {"method": "r²SCAN0", "program": "our DFT code", "structure_from": "r²SCAN0", "calculation": "lattice dynamics at Γ", "values": {"highest phonon at Γ without LO–TO splitting": 371}, "minus_measured": {"highest phonon at Γ without LO–TO splitting": 4}, "vCPU_hours": 0.47, "longest_run": "Our DFT code, r²SCAN0 DFPT Γ-point phonons with their ground state (2 atoms, 7×7×7 k-mesh): 1.8 min on 16 vCPUs (Intel Xeon)"}, {"method": "r²SCANh", "program": "our DFT code", "structure_from": "r²SCANh", "calculation": "lattice dynamics at Γ", "values": {"highest phonon at Γ without LO–TO splitting": 364}, "minus_measured": {"highest phonon at Γ without LO–TO splitting": -3}, "vCPU_hours": 0.12, "longest_run": "Our DFT code, r²SCANh DFPT Γ-point phonons with their ground state (2 atoms, 7×7×7 k-mesh): 27 s on 16 vCPUs (Intel Xeon)"}]}}